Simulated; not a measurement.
{"formula": "GaTe", "space_group": "C2/m", "property": "heat capacity and entropy", "units": {"heat capacity": "J/(K·mol of atoms)", "standard entropy": "J/(K·mol of atoms)"}, "notes": ["A measured heat capacity is at constant pressure, and so tends to lie above one at constant volume. It also includes any share of the spins and of the conduction electrons.", "A measured entropy includes any share of the spins and of the conduction electrons, and what expansion adds, which a value at a fixed volume leaves out.", "The starting structure is a measured one from the Crystallography Open Database, with 12 atoms in the primitive cell.", "A method without structure_from relaxed the crystal itself. Its time sums all of its runs on this crystal, with any search of magnetic orders. A method with structure_from starts from that ground state, whose runs its time leaves out, and so does one with relaxed_again_from, which then relaxes the crystal by its own method. Runs on elements and free atoms, which many crystals share, are mostly left out too. Machines differ, so like runs' times can differ severalfold. K-points are counted before symmetry."], "measured": [{"quantity": "heat capacity", "value": 24.48, "conditions": "at 298.15 K, by adiabatic calorimetry", "source": "Tyurin et al., Inorganic Materials, 2006"}, {"quantity": "standard entropy", "value": 40.65, "conditions": "at 298.15 K, by adiabatic calorimetry", "source": "Tyurin et al., Inorganic Materials, 2006"}], "calculated": {"learned potentials": [{"method": "PET-MAD", "program": "the learned potential PET-MAD", "relaxed_again_from": "r²SCAN+rVV10", "calculation": "harmonic phonons in a learned potential", "qualified_as": {"heat capacity": "harmonic, at constant volume, on a structure that the potential relaxed and DFT didn't, at 298 K", "standard entropy": "harmonic, on a structure that the potential relaxed and DFT didn't, at 298 K"}, "notes": ["PET-MAD learned no dispersion forces, so the low modes that move whole layers, chains or molecules are unsure."], "values": {"heat capacity": 23.9, "standard entropy": 40.5}, "minus_measured": {"heat capacity": -0.6, "standard entropy": -0.1}, "vCPU_hours": 0.039, "longest_run": "phonopy, phonon spectrum and thermal properties from given force constants (12 atoms): 2 s on 4 vCPUs (Intel Xeon)"}, {"method": "PET-OMAD", "program": "the learned potential PET-OMAD", "relaxed_again_from": "r²SCAN+rVV10", "calculation": "harmonic phonons in a learned potential", "qualified_as": {"heat capacity": "harmonic, at constant volume, on a structure that the potential relaxed and DFT didn't, at 298 K", "standard entropy": "harmonic, on a structure that the potential relaxed and DFT didn't, at 298 K"}, "notes": ["PET-OMAD learned no dispersion forces, so the low modes that move whole layers, chains or molecules are unsure."], "values": {"heat capacity": 24.0, "standard entropy": 42.1}, "minus_measured": {"heat capacity": -0.5, "standard entropy": 1.5}, "vCPU_hours": 0.03, "longest_run": "phonopy, phonon spectrum and thermal properties from given force constants (12 atoms): 3 s on 4 vCPUs (Intel Xeon)"}, {"method": "PET-OMat", "program": "the learned potential PET-OMat", "relaxed_again_from": "r²SCAN+rVV10", "calculation": "harmonic phonons in a learned potential", "qualified_as": {"heat capacity": "harmonic, at constant volume, on a structure that the potential relaxed and DFT didn't, at 298 K", "standard entropy": "harmonic, on a structure that the potential relaxed and DFT didn't, at 298 K"}, "notes": ["PET-OMat learned no dispersion forces, so the low modes that move whole layers, chains or molecules are unsure."], "values": {"heat capacity": 24.0, "standard entropy": 42.8}, "minus_measured": {"heat capacity": -0.5, "standard entropy": 2.1}, "vCPU_hours": 0.03, "longest_run": "phonopy, phonon spectrum and thermal properties from given force constants (12 atoms): 2 s on 4 vCPUs (Intel Xeon)"}], "GGAs": [{"method": "PBEsol", "program": "dft", "relaxed_again_from": "r²SCAN+rVV10", "calculation": "harmonic phonons", "qualified_as": {"heat capacity": "harmonic, at constant volume, at 298 K, on the crystal relaxed again in that", "standard entropy": "harmonic, at 298 K, on the crystal relaxed again in that"}, "values": {"heat capacity": 23.9, "standard entropy": 41.6}, "minus_measured": {"heat capacity": -0.6, "standard entropy": 1.0}, "vCPU_hours": 45, "longest_run": "PBEsol DFPT permittivity and Born charges with their ground state (12 atoms, 288 k-points, 3,200-point k-mesh for the field's response in a reduced basis): 12 min on 32 vCPUs (AMD EPYC)", "notes_on_the_results": {"notes": ["The crystal was first relaxed again in that method, from 30.45 to 29.87 Å³ per atom. That method has no dispersion forces, so the low modes that move whole layers, chains or molecules are unsure."]}}], "meta-GGAs": [{"method": "r²SCAN+rVV10", "program": "dft", "structure_from": "r²SCAN+rVV10", "calculation": "harmonic phonons", "qualified_as": {"heat capacity": "harmonic, at constant volume, at 298 K", "standard entropy": "harmonic, at 298 K"}, "values": {"heat capacity": 23.9, "standard entropy": 40.5}, "minus_measured": {"heat capacity": -0.6, "standard entropy": -0.1}, "vCPU_hours": 87, "longest_run": "r²SCAN DFPT permittivity and Born charges with their ground state (12 atoms, 60 k-points, 576-point k-mesh for the field's response in a reduced basis): 11 min on 16 vCPUs (Intel Xeon)"}]}}